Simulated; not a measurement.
{"formula": "CaMg(CO3)2", "space_group": "R-3", "property": "formation and cohesive energy", "units": {"formation energy": "eV per atom", "cohesive energy": "eV per atom"}, "notes": ["A measured enthalpy of formation is usually for about 298 K, and from the elements in their standard states. It includes zero-point motion and the heat that the compound and its elements take up from 0 K, which a calculated formation energy leaves out.", "The measured volume is a single paper's, mostly at room temperature, and other papers' can differ from it by 1 or 2%.", "The starting structure is a measured one from the Crystallography Open Database, with 10 atoms in the primitive cell.", "A method without structure_from relaxed the crystal itself. Its time sums all of its runs on this crystal, with any search of magnetic orders. A method with structure_from starts from that ground state, whose runs its time leaves out, and so does one with relaxed_again_from, which then relaxes the crystal by its own method. Runs on elements and free atoms, which many crystals share, are mostly left out too. Machines differ, so like runs' times can differ severalfold. K-points are counted before symmetry."], "measured": [{"quantity": "enthalpy of formation", "value": -2.409, "conditions": "at 298.15 K, by hydrochloric acid solution calorimetry, taken here to be of the form with space group R-3", "source": "Hemingway and Robie, U.S. Geological Survey Open-File Report 94-575, 1994"}, {"quantity": "cohesive energy", "value": 5.78, "conditions": "as an enthalpy, which we made from the first enthalpy of formation above and the elements' measured enthalpies of atomisation at 298 K", "source": "for the elements, Cox et al., CODATA Key Values for Thermodynamics, 1989", "remark": "Vibrations, and the free atoms' spin–orbit coupling, usually put such a value below the cohesive energy that is calculated without them, most of all with light or with heavy elements."}], "calculated": {"learned potentials": [{"method": "MACE-MPA-0 (a learned potential that was trained on PBE), at its own relaxed structure and not DFT's", "program": "UPET 0.3.1; MACE 0.3.16; ASE 3.30", "values": {"formation energy": -2.101}, "minus_measured": {"formation energy": 0.308}, "vCPU_hours": 0.85, "longest_run": "The learned potentials MACE-MPA-0, PET-MAD, PET-OMat and PET-OMATPES, relaxation in each (90 atoms): 1.8 min on 4 vCPUs (Intel Xeon)", "time_is_shared_with": ["PET-MAD", "PET-OMATPES", "PET-OMat"]}, {"method": "PET-MAD (a learned potential that was trained on r²SCAN), at its own relaxed structure and not DFT's", "program": "UPET 0.3.1; MACE 0.3.16; ASE 3.30", "values": {"formation energy": -2.333}, "minus_measured": {"formation energy": 0.076}, "vCPU_hours": 0.85, "longest_run": "The learned potentials MACE-MPA-0, PET-MAD, PET-OMat and PET-OMATPES, relaxation in each (90 atoms): 1.8 min on 4 vCPUs (Intel Xeon)", "time_is_shared_with": ["PET-OMATPES", "PET-OMat", "MACE-MPA-0"]}, {"method": "PET-OMat (a learned potential that was trained on PBE), at its own relaxed structure and not DFT's", "program": "UPET 0.3.1; MACE 0.3.16; ASE 3.30", "values": {"formation energy": -2.154}, "minus_measured": {"formation energy": 0.255}, "vCPU_hours": 0.85, "longest_run": "The learned potentials MACE-MPA-0, PET-MAD, PET-OMat and PET-OMATPES, relaxation in each (90 atoms): 1.8 min on 4 vCPUs (Intel Xeon)", "time_is_shared_with": ["PET-MAD", "PET-OMATPES", "MACE-MPA-0"]}, {"method": "PET-OMATPES (a learned potential that was trained on r²SCAN), at its own relaxed structure and not DFT's", "program": "UPET 0.3.1; MACE 0.3.16; ASE 3.30", "values": {"formation energy": -2.287}, "minus_measured": {"formation energy": 0.122}, "vCPU_hours": 0.85, "longest_run": "The learned potentials MACE-MPA-0, PET-MAD, PET-OMat and PET-OMATPES, relaxation in each (90 atoms): 1.8 min on 4 vCPUs (Intel Xeon)", "time_is_shared_with": ["PET-MAD", "PET-OMat", "MACE-MPA-0"]}], "the local density approximation": [{"method": "LDA", "program": "our DFT code", "notes": ["Its PAW files were made for PBE, and in tests two programs' LDA formation energies typically differed by 0.01 eV per atom, and by 0.02 in oxides."], "values": {"formation energy": -2.475}, "minus_measured": {"formation energy": -0.066}, "volume_above_measured_percent": -4.9, "vCPU_hours": 0.084, "longest_run": "Our DFT code, LDA single point with band energies (10 atoms, 100 k-points, bands at 140 k-points): 25 s on 4 vCPUs (Intel Xeon)"}], "GGAs": [{"method": "BLYP", "program": "our DFT code", "values": {"formation energy": -2.216}, "minus_measured": {"formation energy": 0.193}, "volume_above_measured_percent": 5.6, "vCPU_hours": 0.073, "longest_run": "Our DFT code, BLYP relaxation (10 atoms, 98 k-points, 10 steps): 34 s on 4 vCPUs (Intel Xeon)"}, {"method": "PBE", "program": "VASP 6.6.1", "values": {"formation energy": -2.155}, "minus_measured": {"formation energy": 0.254}, "volume_above_measured_percent": 3.4}, {"method": "PBE", "program": "our DFT code", "values": {"formation energy": -2.156}, "minus_measured": {"formation energy": 0.253}, "volume_above_measured_percent": 3.5, "vCPU_hours": 0.038, "longest_run": "Our DFT code, PBE relaxation (10 atoms, 98 k-points, 7 steps): 13 s on 4 vCPUs (AMD EPYC)"}, {"method": "PBEsol", "program": "our DFT code", "values": {"formation energy": -2.236}, "minus_measured": {"formation energy": 0.173}, "volume_above_measured_percent": -0.5, "vCPU_hours": 0.066, "longest_run": "Our DFT code, PBEsol relaxation (10 atoms, 98 k-points, 7 steps): 12 s on 4 vCPUs (Intel Xeon)"}, {"method": "PBEsol", "program": "VASP 6.6.1", "values": {"formation energy": -2.237}, "minus_measured": {"formation energy": 0.172}, "volume_above_measured_percent": -0.4}, {"method": "revPBE", "program": "our DFT code", "values": {"formation energy": -2.025}, "minus_measured": {"formation energy": 0.384}, "volume_above_measured_percent": 7.1, "vCPU_hours": 0.074, "longest_run": "Our DFT code, revPBE relaxation (10 atoms, 98 k-points, 8 steps): 28 s on 4 vCPUs (Intel Xeon)"}, {"method": "RPBE", "program": "our DFT code", "values": {"formation energy": -2.019}, "minus_measured": {"formation energy": 0.39}, "volume_above_measured_percent": 8.2, "vCPU_hours": 0.099, "longest_run": "Our DFT code, RPBE relaxation (10 atoms, 98 k-points, 10 steps): 32 s on 4 vCPUs (Intel Xeon)"}], "GGAs with dispersion forces": [{"method": "BEEF-vdW", "program": "VASP 6.6.1", "values": {"formation energy": -2.191}, "minus_measured": {"formation energy": 0.218}, "volume_above_measured_percent": 4.9}, {"method": "optB86b-vdW", "program": "VASP 6.6.1", "values": {"formation energy": -2.307}, "minus_measured": {"formation energy": 0.102}, "volume_above_measured_percent": 0.2}, {"method": "optB88-vdW", "program": "VASP 6.6.1", "values": {"formation energy": -2.361}, "minus_measured": {"formation energy": 0.048}, "volume_above_measured_percent": 0.5}, {"method": "PBE+D3", "program": "our DFT code", "values": {"formation energy": -2.217}, "minus_measured": {"formation energy": 0.192}, "volume_above_measured_percent": 0.9, "vCPU_hours": 0.046, "longest_run": "Our DFT code, PBE+D3 relaxation (10 atoms, 98 k-points, 7 steps): 15 s on 4 vCPUs (AMD EPYC)"}, {"method": "rev-vdW-DF2", "program": "VASP 6.6.1", "values": {"formation energy": -2.294}, "minus_measured": {"formation energy": 0.115}, "volume_above_measured_percent": 0.5}, {"method": "revPBE+D3", "program": "our DFT code", "values": {"formation energy": -2.144}, "minus_measured": {"formation energy": 0.265}, "volume_above_measured_percent": 1.6, "vCPU_hours": 0.091, "longest_run": "Our DFT code, revPBE+D3 relaxation (10 atoms, 98 k-points, 7 steps): 22 s on 4 vCPUs (Intel Xeon)"}, {"method": "rVV10", "program": "VASP 6.6.1", "values": {"formation energy": -2.302}, "minus_measured": {"formation energy": 0.107}, "volume_above_measured_percent": 1.4}, {"method": "vdW-DF-cx", "program": "VASP 6.6.1", "values": {"formation energy": -2.262}, "minus_measured": {"formation energy": 0.147}, "volume_above_measured_percent": 0.2}, {"method": "vdW-DF2", "program": "VASP 6.6.1", "values": {"formation energy": -2.359}, "minus_measured": {"formation energy": 0.05}, "volume_above_measured_percent": 4.7}, {"method": "vdW-DF3-opt2", "program": "VASP 6.6.1", "values": {"formation energy": -2.324}, "minus_measured": {"formation energy": 0.085}, "volume_above_measured_percent": -0.2}, {"method": "BEEF-vdW, with its ensemble's spread", "program": "VASP 6.6.1", "relaxed_again_from": "r²SCAN", "uncertainty_of_the_calculation": {"formation energy": 0.18}, "values": {"formation energy": -2.191}, "minus_measured": {"formation energy": 0.218}}], "meta-GGAs": [{"method": "LAK", "program": "VASP 6.6.1", "values": {"formation energy": -2.355}, "minus_measured": {"formation energy": 0.054}, "volume_above_measured_percent": -0.1}, {"method": "MS2", "program": "VASP 6.6.1", "values": {"formation energy": -2.196}, "minus_measured": {"formation energy": 0.213}, "volume_above_measured_percent": -0.1}, {"method": "revTPSS", "program": "VASP 6.6.1", "notes": ["In our tests this functional took one or more elements, which it isn't run on, to energies that seem too low by over 0.1 eV per atom. A compound could do the same."], "values": {"formation energy": -2.155}, "minus_measured": {"formation energy": 0.254}, "volume_above_measured_percent": 1.3}, {"method": "r²SCAN", "program": "our DFT code", "values": {"formation energy": -2.328, "cohesive energy": 5.93}, "minus_measured": {"formation energy": 0.081, "cohesive energy": 0.15}, "volume_above_measured_percent": -0.3, "vCPU_hours": 0.12, "longest_run": "Our DFT code, r²SCAN single point (10 atoms, 432 k-points): 36 s on 4 vCPUs (Intel Xeon)"}, {"method": "r²SCAN", "program": "VASP 6.6.1", "values": {"formation energy": -2.331, "cohesive energy": 5.92}, "minus_measured": {"formation energy": 0.078, "cohesive energy": 0.14}, "volume_above_measured_percent": -0.7}, {"method": "r²SCAN", "program": "ABINIT 10.8.3", "notes": ["With this program's PAW files, the formation energies of some oxides, nitrides and fluorides lay 0.04 to 0.07 eV per atom from another program's in tests."], "values": {"formation energy": -2.325}, "minus_measured": {"formation energy": 0.084}, "volume_above_measured_percent": 0.1}, {"method": "r²SCAN+D3", "program": "our DFT code", "values": {"formation energy": -2.357}, "minus_measured": {"formation energy": 0.052}, "volume_above_measured_percent": -1.4, "vCPU_hours": 0.12, "longest_run": "Our DFT code, r²SCAN+D3 relaxation (10 atoms, 98 k-points, 6 steps): 33 s on 4 vCPUs (Intel Xeon)"}, {"method": "r²SCAN+D4", "program": "our DFT code", "values": {"formation energy": -2.366}, "minus_measured": {"formation energy": 0.043}, "volume_above_measured_percent": -0.5, "vCPU_hours": 0.26, "longest_run": "Our DFT code, r²SCAN+D4 relaxation (10 atoms, 98 k-points, 30 steps): 2.5 min on 4 vCPUs (Intel Xeon)"}, {"method": "r²SCAN+rVV10", "program": "our DFT code", "values": {"formation energy": -2.374, "cohesive energy": 6.03}, "minus_measured": {"formation energy": 0.035, "cohesive energy": 0.25}, "volume_above_measured_percent": -1.5, "vCPU_hours": 0.16, "longest_run": "Our DFT code, r²SCAN+rVV10 relaxation (10 atoms, 98 k-points, 6 steps): 59 s on 4 vCPUs (Intel Xeon)"}, {"method": "SCAN", "program": "VASP 6.6.1", "values": {"formation energy": -2.368}, "minus_measured": {"formation energy": 0.041}, "volume_above_measured_percent": -1.4}], "hybrid functionals": [{"method": "B3LYP", "program": "our DFT code", "values": {"formation energy": -2.328}, "minus_measured": {"formation energy": 0.081}, "volume_above_measured_percent": 2.4, "vCPU_hours": 0.54, "longest_run": "Our DFT code, B3LYP relaxation (10 atoms, 32 k-points, 6 steps): 52 s on 16 vCPUs (Intel Xeon)"}, {"method": "HSE06", "program": "our DFT code", "values": {"formation energy": -2.239}, "minus_measured": {"formation energy": 0.17}, "volume_above_measured_percent": 0.7, "vCPU_hours": 0.71, "longest_run": "Our DFT code, HSE06 relaxation (10 atoms, 32 k-points, 6 steps): 92 s on 16 vCPUs (Intel Xeon)"}, {"method": "HSE06", "program": "VASP 6.6.1", "values": {"formation energy": -2.238}, "minus_measured": {"formation energy": 0.171}, "volume_above_measured_percent": 0.6}, {"method": "HSE06+D3", "program": "our DFT code", "values": {"formation energy": -2.296}, "minus_measured": {"formation energy": 0.113}, "volume_above_measured_percent": -1.8, "vCPU_hours": 0.68, "longest_run": "Our DFT code, HSE06 single point with band energies (10 atoms, 4×4×4 k-mesh, bands at 3 k-points): 69 s on 16 vCPUs (Intel Xeon)"}, {"method": "HSEsol", "program": "our DFT code", "values": {"formation energy": -2.312}, "minus_measured": {"formation energy": 0.097}, "volume_above_measured_percent": -2.2, "vCPU_hours": 0.35, "longest_run": "Our DFT code, r²SCAN single point (10 atoms, 432 k-points): 36 s on 4 vCPUs (Intel Xeon)"}, {"method": "PBE0", "program": "our DFT code", "values": {"formation energy": -2.247}, "minus_measured": {"formation energy": 0.162}, "volume_above_measured_percent": 0.5, "vCPU_hours": 0.51, "longest_run": "Our DFT code, PBE0 single point with band energies (10 atoms, 4×4×4 k-mesh, bands at 4 k-points): 44 s on 16 vCPUs (AMD EPYC)"}, {"method": "r²SCAN0", "program": "our DFT code", "values": {"formation energy": -2.364}, "minus_measured": {"formation energy": 0.045}, "volume_above_measured_percent": -1.7, "vCPU_hours": 0.55, "longest_run": "Our DFT code, r²SCAN0 single point with band energies (10 atoms, 4×4×4 k-mesh, bands at 4 k-points): 58 s on 16 vCPUs (Intel Xeon)"}, {"method": "r²SCANh", "program": "our DFT code", "values": {"formation energy": -2.343}, "minus_measured": {"formation energy": 0.066}, "volume_above_measured_percent": -0.8, "vCPU_hours": 0.55, "longest_run": "Our DFT code, r²SCANh single point with band energies (10 atoms, 4×4×4 k-mesh, bands at 3 k-points): 56 s on 16 vCPUs (Intel Xeon)"}], "the RPA": [{"method": "RPA", "program": "VASP 6.6.1", "structure_from": "r²SCAN", "uncertainty_of_the_calculation": {"formation energy": 0.03, "cohesive energy": 0.05}, "notes": ["The RPA's orbitals, r²SCAN's and not PBEsol's, were chosen here partly because they matched measured energies and volumes slightly better, in tests that may have included this crystal."], "values": {"formation energy": -2.35, "cohesive energy": 5.53}, "minus_measured": {"formation energy": 0.06, "cohesive energy": -0.25}}], "quantum Monte Carlo and coupled clusters": [{"method": "AFQMC", "program": "Our DFT code; VASP 6.6.1", "structure_from": "r²SCAN", "uncertainty_of_the_calculation": {"cohesive energy": 0.08}, "notes": ["Our DFT code calculated the energy by auxiliary-field quantum Monte Carlo (AFQMC) for the structure that r²SCAN relaxed, in a supercell of 10 atoms at one k-point, with a basis made from PBEsol's orbitals. VASP carried it to the infinite crystal by the random-phase approximation (RPA) on Hartree–Fock orbitals."], "values": {"cohesive energy": 5.84}, "minus_measured": {"cohesive energy": 0.06}}, {"method": "diffusion Monte Carlo", "program": "QMCPACK 4.4.0; Quantum ESPRESSO 7.5", "structure_from": "r²SCAN", "uncertainty_of_the_calculation": {"cohesive energy": 0.08}, "values": {"cohesive energy": 5.84}, "minus_measured": {"cohesive energy": 0.06}}]}, "without_a_value": [{"methods": ["AM05 in VASP"], "why": "It ran, and gave no value of this that we count. Its report says: Elemental C couldn't be calculated in AM05, so there is no formation energy."}, {"methods": ["r²SCAN-L in VASP"], "why": "Our set-up doesn't run it."}, {"methods": ["OFR2 in VASP"], "why": "Our set-up doesn't run it."}]}